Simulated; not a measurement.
{"formula": "CrSb2", "space_group": "Pnnm", "property": "sound and Debye temperature", "units": {"Debye temperature": "K"}, "notes": ["The starting structure is a measured one from the Crystallography Open Database, with 6 atoms in the primitive cell.", "The ground states with a U are in PBE+U (U = 2.8 eV on Cr).", "Each ground state has the lowest of a few collinear magnetic orders, which needn't be the real crystal's.", "A method without structure_from relaxed the crystal itself. Its time sums all of its runs on this crystal, with any search of magnetic orders. A method with structure_from starts from that ground state, whose runs its time leaves out, and so does one with relaxed_again_from, which then relaxes the crystal by its own method. Runs on elements and free atoms, which many crystals share, are mostly left out too. Machines differ, so like runs' times can differ severalfold. K-points are counted before symmetry."], "notes_on_several_methods": [{"methods": ["B3LYP, from the polycrystal's moduli", "PBE0, from the polycrystal's moduli", "r²SCAN0, from the polycrystal's moduli", "r²SCANh, from the polycrystal's moduli"], "note": "With unscreened exchange a metal's shear constants may be further off."}, {"methods": ["B3LYP, from the polycrystal's moduli", "HSEsol, from the polycrystal's moduli", "PBE0, from the polycrystal's moduli", "r²SCAN0, from the polycrystal's moduli", "r²SCANh, from the polycrystal's moduli"], "note": "Those differ slightly, which adds to the error of any difference between the runs, and can by itself fail a check."}], "caution": "Some of these results are doubtful; see the notes after them.", "measured": [{"quantity": "Debye temperature", "value": 281, "conditions": "from the heat capacity below 7 K, on a single crystal", "source": "Sales et al., arXiv:1209.3676, 2012"}], "calculated": {"the local density approximation": [{"method": "LDA, from the elastic constants", "program": "our DFT code", "structure_from": "LDA", "calculation": "Christoffel's equation for sound", "magnetic_order_of_its_ground_state": "antiferromagnetic", "values": {"Debye temperature": 318}, "minus_measured": {"Debye temperature": 37}, "vCPU_hours": 3.3, "longest_run": "Our DFT code, LDA relaxation in a fixed cell for the elastic constants (12 atoms, 504 k-points, spin-polarised, 5 steps): 2.4 min on 16 vCPUs (AMD EPYC)"}], "GGAs": [{"method": "AM05, from the elastic constants", "program": "VASP 6.6.1", "structure_from": "AM05", "calculation": "Christoffel's equation for sound", "magnetic_order_of_its_ground_state": "antiferromagnetic", "values": {"Debye temperature": 305}, "minus_measured": {"Debye temperature": 24}}, {"method": "BLYP, from the elastic constants", "program": "our DFT code", "structure_from": "BLYP", "calculation": "Christoffel's equation for sound", "magnetic_order_of_its_ground_state": "antiferromagnetic", "values": {"Debye temperature": 274}, "minus_measured": {"Debye temperature": -7}, "vCPU_hours": 5.6, "longest_run": "Our DFT code, BLYP relaxation in a fixed cell for the elastic constants (12 atoms, 504 k-points, spin-polarised, 5 steps): 5.6 min on 16 vCPUs (Intel Xeon)"}, {"method": "PBE, from the elastic constants", "program": "our DFT code", "structure_from": "PBE", "calculation": "Christoffel's equation for sound", "magnetic_order_of_its_ground_state": "antiferromagnetic", "values": {"Debye temperature": 293}, "minus_measured": {"Debye temperature": 12}, "vCPU_hours": 5.8, "longest_run": "Our DFT code, PBE relaxation in a fixed cell for the elastic constants (12 atoms, 504 k-points, spin-polarised, 5 steps): 4.7 min on 16 vCPUs (Intel Xeon)"}, {"method": "PBEsol, from the elastic constants", "program": "our DFT code", "structure_from": "PBEsol", "calculation": "Christoffel's equation for sound", "magnetic_order_of_its_ground_state": "antiferromagnetic", "values": {"Debye temperature": 308}, "minus_measured": {"Debye temperature": 27}, "vCPU_hours": 4.9, "longest_run": "Our DFT code, PBEsol relaxation in a fixed cell for the elastic constants (12 atoms, 567 k-points, spin-polarised, 4 steps): 4.6 min on 16 vCPUs (Intel Xeon)"}, {"method": "revPBE, from the elastic constants", "program": "our DFT code", "structure_from": "revPBE", "calculation": "Christoffel's equation for sound", "magnetic_order_of_its_ground_state": "antiferromagnetic", "values": {"Debye temperature": 283}, "minus_measured": {"Debye temperature": 2}, "vCPU_hours": 9.3, "longest_run": "Our DFT code, revPBE relaxation in a fixed cell for the elastic constants (12 atoms, 504 k-points, spin-polarised, 5 steps): 8.4 min on 16 vCPUs (Intel Xeon)"}, {"method": "RPBE, from the elastic constants", "program": "our DFT code", "structure_from": "RPBE", "calculation": "Christoffel's equation for sound", "magnetic_order_of_its_ground_state": "antiferromagnetic", "values": {"Debye temperature": 279}, "minus_measured": {"Debye temperature": -2}, "vCPU_hours": 6.0, "longest_run": "Our DFT code, RPBE relaxation in a fixed cell for the elastic constants (12 atoms, 504 k-points, spin-polarised, 5 steps): 4.7 min on 16 vCPUs (Intel Xeon)"}], "GGAs with dispersion forces": [{"method": "BEEF-vdW, from the elastic constants", "program": "VASP 6.6.1", "structure_from": "BEEF-vdW", "calculation": "Christoffel's equation for sound", "magnetic_order_of_its_ground_state": "antiferromagnetic", "values": {"Debye temperature": 276}, "minus_measured": {"Debye temperature": -5}}, {"method": "optB86b-vdW, from the elastic constants", "program": "VASP 6.6.1", "structure_from": "optB86b-vdW", "calculation": "Christoffel's equation for sound", "magnetic_order_of_its_ground_state": "antiferromagnetic", "values": {"Debye temperature": 299}, "minus_measured": {"Debye temperature": 18}}, {"method": "optB88-vdW, from the elastic constants", "program": "VASP 6.6.1", "structure_from": "optB88-vdW", "calculation": "Christoffel's equation for sound", "magnetic_order_of_its_ground_state": "antiferromagnetic", "values": {"Debye temperature": 293}, "minus_measured": {"Debye temperature": 12}}, {"method": "rev-vdW-DF2, from the elastic constants", "program": "VASP 6.6.1", "structure_from": "rev-vdW-DF2", "calculation": "Christoffel's equation for sound", "magnetic_order_of_its_ground_state": "antiferromagnetic", "values": {"Debye temperature": 298}, "minus_measured": {"Debye temperature": 17}}, {"method": "vdW-DF-cx, from the elastic constants", "program": "VASP 6.6.1", "structure_from": "vdW-DF-cx", "calculation": "Christoffel's equation for sound", "magnetic_order_of_its_ground_state": "antiferromagnetic", "values": {"Debye temperature": 302}, "minus_measured": {"Debye temperature": 21}}, {"method": "vdW-DF2, from the elastic constants", "program": "VASP 6.6.1", "structure_from": "vdW-DF2", "calculation": "Christoffel's equation for sound", "magnetic_order_of_its_ground_state": "antiferromagnetic", "values": {"Debye temperature": 263}, "minus_measured": {"Debye temperature": -18}}, {"method": "vdW-DF3-opt2, from the elastic constants", "program": "VASP 6.6.1", "structure_from": "vdW-DF3-opt2", "calculation": "Christoffel's equation for sound", "magnetic_order_of_its_ground_state": "antiferromagnetic", "values": {"Debye temperature": 301}, "minus_measured": {"Debye temperature": 20}}], "meta-GGAs": [{"method": "LAK, from the elastic constants", "program": "VASP 6.6.1", "structure_from": "LAK", "calculation": "Christoffel's equation for sound", "magnetic_order_of_its_ground_state": "antiferromagnetic", "values": {"Debye temperature": 273}, "minus_measured": {"Debye temperature": -8}}, {"method": "MS2, from the elastic constants", "program": "VASP 6.6.1", "structure_from": "MS2", "calculation": "Christoffel's equation for sound", "magnetic_order_of_its_ground_state": "antiferromagnetic", "notes": ["In our tests on magnetic metals, MS2's runs in VASP on one structure settled in states up to 0.17 eV per atom apart."], "values": {"Debye temperature": 307}, "minus_measured": {"Debye temperature": 26}}, {"method": "r²SCAN+D3, from the elastic constants", "program": "our DFT code", "structure_from": "r²SCAN+D3", "calculation": "Christoffel's equation for sound", "magnetic_order_of_its_ground_state": "antiferromagnetic", "caution": "Some of these results are doubtful; see the notes after them.", "values": {"Debye temperature": 302}, "minus_measured": {"Debye temperature": 21}, "vCPU_hours": 8.2, "longest_run": "Our DFT code, r²SCAN+D3 relaxation in a fixed cell for the elastic constants (12 atoms, 504 k-points, spin-polarised, 5 steps): 9.1 min on 16 vCPUs (Intel Xeon)", "notes_on_the_results": {"notes": ["D3's coefficients change steeply with this crystal's size, which may have given it a false cell, energy, modulus or magnetic order."]}}, {"method": "r²SCAN+D4, from the elastic constants", "program": "our DFT code", "structure_from": "r²SCAN+D4", "calculation": "Christoffel's equation for sound", "magnetic_order_of_its_ground_state": "antiferromagnetic", "values": {"Debye temperature": 299}, "minus_measured": {"Debye temperature": 18}, "vCPU_hours": 7.7, "longest_run": "Our DFT code, r²SCAN+D4 relaxation in a fixed cell for the elastic constants (12 atoms, 504 k-points, spin-polarised, 4 steps): 5.1 min on 16 vCPUs (AMD EPYC)"}, {"method": "r²SCAN+rVV10, from the elastic constants", "program": "our DFT code", "structure_from": "r²SCAN+rVV10", "calculation": "Christoffel's equation for sound", "magnetic_order_of_its_ground_state": "antiferromagnetic", "values": {"Debye temperature": 299}, "minus_measured": {"Debye temperature": 18}, "vCPU_hours": 10.0, "longest_run": "Our DFT code, r²SCAN+rVV10 relaxation in a fixed cell for the elastic constants (12 atoms, 504 k-points, spin-polarised, 4 steps): 11 min on 16 vCPUs (Intel Xeon)"}, {"method": "r²SCAN, from the elastic constants", "program": "our DFT code", "structure_from": "r²SCAN", "calculation": "Christoffel's equation for sound", "magnetic_order_of_its_ground_state": "antiferromagnetic", "values": {"Debye temperature": 293}, "minus_measured": {"Debye temperature": 12}, "vCPU_hours": 7.8, "longest_run": "Our DFT code, r²SCAN relaxation in a fixed cell for the elastic constants (12 atoms, 504 k-points, spin-polarised, 5 steps): 7.5 min on 16 vCPUs (AMD EPYC)"}, {"method": "r²SCAN, from the elastic constants", "program": "VASP 6.6.1", "structure_from": "r²SCAN", "calculation": "Christoffel's equation for sound", "magnetic_order_of_its_ground_state": "antiferromagnetic", "values": {"Debye temperature": 293}, "minus_measured": {"Debye temperature": 12}}, {"method": "SCAN, from the elastic constants", "program": "VASP 6.6.1", "structure_from": "SCAN", "calculation": "Christoffel's equation for sound", "magnetic_order_of_its_ground_state": "antiferromagnetic", "values": {"Debye temperature": 292}, "minus_measured": {"Debye temperature": 11}}], "functionals with a Hubbard U": [{"method": "PBE+U, from the elastic constants", "program": "our DFT code", "structure_from": "PBE+U", "calculation": "Christoffel's equation for sound", "magnetic_order_of_its_ground_state": "antiferromagnetic", "values": {"Debye temperature": 229}, "minus_measured": {"Debye temperature": -52}, "vCPU_hours": 12, "longest_run": "Our DFT code, PBE+U relaxation in a fixed cell for the elastic constants (12 atoms, 576 k-points, spin-polarised, 5 steps): 9.5 min on 16 vCPUs (Intel Xeon)"}], "hybrid functionals": [{"method": "B3LYP, from the polycrystal's moduli", "program": "our DFT code", "structure_from": "B3LYP", "calculation": "small strains in a hybrid", "magnetic_order_of_its_ground_state": "antiferromagnetic, undecided", "caution": "Some of these results are doubtful; see the notes after them.", "values": {"Debye temperature": 272}, "minus_measured": {"Debye temperature": -9}, "vCPU_hours": 44, "longest_run": "Our DFT code, B3LYP single point for the elastic constants (12 atoms, 24 k-points, spin-polarised): 15 min on 16 vCPUs (Intel Xeon)", "notes_on_the_results": {"notes": ["Our DFT code strained the relaxed crystal in B3LYP. Its largest moment is 3.37 μB. Its stresses are corrected for a coarse k-mesh by runs of r²SCAN.", "With 24 k-points on the coarse mesh in place of 20, the bulk and shear moduli are 54.7 and 38.1 GPa, and single strains' stiffnesses move by up to 12%."]}}, {"method": "HSE06, from the polycrystal's moduli", "program": "our DFT code", "structure_from": "HSE06", "calculation": "small strains in HSE06", "magnetic_order_of_its_ground_state": "antiferromagnetic, undecided", "values": {"Debye temperature": 284}, "minus_measured": {"Debye temperature": 3}, "vCPU_hours": 45, "longest_run": "Our DFT code, HSE06 relaxation in a fixed cell for the elastic constants (12 atoms, 20 k-points, spin-polarised, 3 steps): 12 min on 16 vCPUs (Intel Xeon)", "notes_on_the_results": {"notes": ["Our DFT code strained the relaxed crystal in HSE06. Its largest moment is 3.45 μB. Its stresses are corrected for a coarse k-mesh by runs of r²SCAN.", "With 24 k-points on the coarse mesh in place of 20, the bulk and shear moduli are 65.3 and 41.2 GPa, and single strains' stiffnesses move by up to 15%."]}}, {"method": "HSEsol, from the polycrystal's moduli", "program": "our DFT code", "structure_from": "HSEsol", "calculation": "small strains in a hybrid", "magnetic_order_of_its_ground_state": "antiferromagnetic, undecided", "caution": "Some of these results are doubtful; see the notes after them.", "values": {"Debye temperature": 297}, "minus_measured": {"Debye temperature": 16}, "vCPU_hours": 33, "longest_run": "Our DFT code, HSEsol relaxation in a fixed cell for the elastic constants (12 atoms, 20 k-points, spin-polarised, 4 steps): 10 min on 16 vCPUs (AMD EPYC)", "notes_on_the_results": {"notes": ["Our DFT code strained the relaxed crystal in HSEsol. Its largest moment is 3.33 μB. Its stresses are corrected for a coarse k-mesh by runs of r²SCAN.", "With 24 k-points on the coarse mesh in place of 20, the bulk and shear moduli are 72.1 and 45.7 GPa, and single strains' stiffnesses move by up to 13%."]}}, {"method": "PBE0, from the polycrystal's moduli", "program": "our DFT code", "structure_from": "PBE0", "calculation": "small strains in a hybrid", "magnetic_order_of_its_ground_state": "antiferromagnetic, undecided", "notes": ["Our DFT code strained the relaxed crystal in PBE0. Its largest moment is 3.42 μB. Its stresses are corrected for a coarse k-mesh by runs of r²SCAN."], "caution": "Some of these results are doubtful; see the notes after them.", "values": {"Debye temperature": 291}, "minus_measured": {"Debye temperature": 10}, "vCPU_hours": 38, "longest_run": "Our DFT code, PBE0 relaxation in a fixed cell for the elastic constants (12 atoms, 20 k-points, spin-polarised, 3 steps): 11 min on 16 vCPUs (AMD EPYC)", "notes_on_the_results": {"notes": ["With 24 k-points on the coarse mesh in place of 20, the bulk and shear moduli are 65.9 and 42.1 GPa, and single strains' stiffnesses move by up to 19%."]}}, {"method": "r²SCAN0, from the polycrystal's moduli", "program": "our DFT code", "structure_from": "r²SCAN0", "calculation": "small strains in a hybrid", "magnetic_order_of_its_ground_state": "antiferromagnetic, undecided", "caution": "Some of these results are doubtful; see the notes after them.", "values": {"Debye temperature": 287}, "minus_measured": {"Debye temperature": 6}, "vCPU_hours": 50, "longest_run": "Our DFT code, r²SCAN0 relaxation in a fixed cell for the elastic constants (12 atoms, 20 k-points, spin-polarised, 5 steps): 18 min on 16 vCPUs (Intel Xeon)", "notes_on_the_results": {"notes": ["Our DFT code strained the relaxed crystal in r²SCAN0. Its largest moment is 3.60 μB. Its stresses are corrected for a coarse k-mesh by runs of r²SCAN.", "With 24 k-points on the coarse mesh in place of 20, the bulk and shear moduli are 64.9 and 41.2 GPa, and single strains' stiffnesses move by up to 23%."]}}, {"method": "r²SCANh, from the polycrystal's moduli", "program": "our DFT code", "structure_from": "r²SCANh", "calculation": "small strains in a hybrid", "magnetic_order_of_its_ground_state": "antiferromagnetic, undecided", "caution": "Some of these results are doubtful; see the notes after them.", "values": {"Debye temperature": 292}, "minus_measured": {"Debye temperature": 11}, "vCPU_hours": 51, "longest_run": "Our DFT code, r²SCANh relaxation in a fixed cell for the elastic constants (12 atoms, 20 k-points, spin-polarised, 4 steps): 25 min on 16 vCPUs (Intel Xeon)", "notes_on_the_results": {"notes": ["Our DFT code strained the relaxed crystal in r²SCANh. Its largest moment is 3.35 μB. Its stresses are corrected for a coarse k-mesh by runs of r²SCAN.", "With 24 k-points on the coarse mesh in place of 20, the bulk and shear moduli are 66.1 and 44.5 GPa, and single strains' stiffnesses move by up to 6%."]}}]}, "without_a_value": [{"methods": ["small strains in HSE06, on HSE06+D3 in our DFT code"], "why": "It ran, and gave no value of this that we count. Its report says: There are no reliable elastic constants in HSE06+D3. A strained cell lies 2.8 meV per atom higher than it would if its stress were linear in the strain, so the stresses give no reliable elastic constants. That can happen where a strain lets an open shell's orbitals or spins settle into another state, or where the crystal is near an instability. "}, {"methods": ["Christoffel's equation for sound, on revPBE+D3 in our DFT code"], "why": "It ran, and gave no value of this that we count. Its report says: Sound, from the elastic constants by our DFT code's revPBE+D3: not settled. A strained cell lies 1.1 meV per atom higher than it would if its stress were linear in the strain, so the stresses give no reliable elastic constants. That can happen where a strain lets an open shell's orbitals or spins settle into another state, or where the crystal is near an instability. "}, {"methods": ["Christoffel's equation for sound, on rVV10 in VASP"], "why": "It ran, and gave no value of this that we count. Its report says: Sound, from the elastic constants by VASP's rVV10: not settled, since a strained cell's calculation failed."}, {"methods": ["Christoffel's equation for sound, on PBE+D3 in our DFT code"], "why": "It ran, and gave no value of this that we count. Its report says: Stiffness: a strain of about 1% moves atoms by up to 0.04 Å, which gains up to 3 meV per atom, so the crystal is unstable or nearly so, and there are no reliable elastic constants. "}, {"methods": ["Christoffel's equation for sound, on revTPSS in VASP"], "why": "It ran, and gave no value of this that we count. Its report says: Sound, from the elastic constants by VASP's revTPSS: not settled, since a strained cell's calculation failed."}, {"methods": ["Christoffel's equation for sound, on OFR2 in VASP"], "why": "Our set-up doesn't run it: It has no ground state to start from. The electrons did not reach self-consistency."}], "notes_on_the_results": {"notes_on_several_methods": [{"methods": ["B3LYP, from the polycrystal's moduli", "HSEsol, from the polycrystal's moduli", "PBE0, from the polycrystal's moduli", "r²SCAN0, from the polycrystal's moduli", "r²SCANh, from the polycrystal's moduli"], "note": "r²SCAN has next to no gap there, so that correction is rough."}]}}